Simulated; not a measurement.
{"formula": "Sr", "space_group": "Fm-3m", "property": "formation and cohesive energy", "units": {"cohesive energy": "eV per atom"}, "notes": ["A measured cohesive energy includes spin–orbit coupling, which usually lowers it, and which matters only with heavier elements. Zero-point motion, which a calculated one leaves out, lowers it too, unless that has been taken out.", "The measured volume is a single paper's, mostly at room temperature, and other papers' can differ from it by 1 or 2%.", "The starting structure is a measured one from the Crystallography Open Database, with 1 atom in the primitive cell.", "Each ground state has the lowest of a few collinear magnetic orders, which needn't be the real crystal's.", "A method without structure_from relaxed the crystal itself. Its time sums all of its runs on this crystal, with any search of magnetic orders. A method with structure_from starts from that ground state, whose runs its time leaves out, and so does one with relaxed_again_from, which then relaxes the crystal by its own method. Runs on elements and free atoms, which many crystals share, are mostly left out too. Machines differ, so like runs' times can differ severalfold. K-points are counted before symmetry."], "measured": [{"quantity": "cohesive energy", "value": 1.73, "conditions": "with the zero-point energy taken out", "source": "quoted by Jana and Śmiga, arXiv:2611.38481, 2026"}], "calculated": {"meta-GGAs": []}}